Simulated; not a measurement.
{"formula": "AgBr", "space_group": "Fm-3m", "property": "heat capacity and entropy", "units": {"heat capacity": "J/(K·mol of atoms)", "standard entropy": "J/(K·mol of atoms)"}, "notes": ["A measured heat capacity is at constant pressure, and so tends to lie above one at constant volume. It also includes any share of the spins and of the conduction electrons.", "A measured entropy includes any share of the spins and of the conduction electrons, and what expansion adds, which a value at a fixed volume leaves out.", "The starting structure is a measured one from the Crystallography Open Database, with 2 atoms in the primitive cell.", "A method without structure_from relaxed the crystal itself. Its time sums all of its runs on this crystal, with any search of magnetic orders. A method with structure_from starts from that ground state, whose runs its time leaves out, and so does one with relaxed_again_from, which then relaxes the crystal by its own method. Runs on elements and free atoms, which many crystals share, are mostly left out too. Machines differ, so like runs' times can differ severalfold. K-points are counted before symmetry."], "measured": [{"quantity": "heat capacity", "value": 26.2, "conditions": "at 298 K, from a thermochemical table", "source": "quoted by the CRC Handbook of Chemistry and Physics, 2000"}, {"quantity": "standard entropy", "value": 53.55, "conditions": "at 298 K, from a thermochemical table", "source": "quoted by the CRC Handbook of Chemistry and Physics, 2000"}], "calculated": {"learned potentials": [{"method": "PET-MAD", "program": "the learned potential PET-MAD", "relaxed_again_from": "r²SCAN", "calculation": "harmonic phonons in a learned potential", "qualified_as": {"heat capacity": "harmonic, at constant volume, on a structure that the potential relaxed and DFT didn't, at 298 K", "standard entropy": "harmonic, on a structure that the potential relaxed and DFT didn't, at 298 K"}, "values": {"heat capacity": 24.7, "standard entropy": 56.0}, "minus_measured": {"heat capacity": -1.5, "standard entropy": 2.5}, "vCPU_hours": 0.028, "longest_run": "phonopy, phonon spectrum and thermal properties from given force constants (2 atoms): 2 s on 4 vCPUs (AMD EPYC)"}, {"method": "PET-OMAD", "program": "the learned potential PET-OMAD", "relaxed_again_from": "r²SCAN", "calculation": "harmonic phonons in a learned potential", "qualified_as": {"heat capacity": "harmonic, at constant volume, on a structure that the potential relaxed and DFT didn't, at 298 K", "standard entropy": "harmonic, on a structure that the potential relaxed and DFT didn't, at 298 K"}, "values": {"heat capacity": 24.6, "standard entropy": 53.3}, "minus_measured": {"heat capacity": -1.6, "standard entropy": -0.2}, "vCPU_hours": 0.019, "longest_run": "phonopy, phonon spectrum and thermal properties from given force constants (2 atoms): 2 s on 4 vCPUs (AMD EPYC)"}, {"method": "PET-OMAD, quasi-harmonic to first order, at constant pressure, on a structure that the potential relaxed and DFT didn't, at 300 K", "program": "the learned potential PET-OMAD", "relaxed_again_from": "r²SCAN", "calculation": "quasi-harmonic phonons in a learned potential", "values": {"heat capacity": 26.4}, "minus_measured": {"heat capacity": 0.2}, "vCPU_hours": 0.031, "longest_run": "The learned potential PET-OMAD, relaxation, and quasi-harmonic phonons in supercells (2-atom unit cell): 18 s on 4 vCPUs (AMD EPYC)"}, {"method": "PET-OMat", "program": "the learned potential PET-OMat", "relaxed_again_from": "r²SCAN", "calculation": "harmonic phonons in a learned potential", "qualified_as": {"heat capacity": "harmonic, at constant volume, on a structure that the potential relaxed and DFT didn't, at 298 K", "standard entropy": "harmonic, on a structure that the potential relaxed and DFT didn't, at 298 K"}, "values": {"heat capacity": 24.7, "standard entropy": 55.7}, "minus_measured": {"heat capacity": -1.5, "standard entropy": 2.2}, "vCPU_hours": 0.023, "longest_run": "phonopy, phonon spectrum and thermal properties from given force constants (2 atoms): 2 s on 4 vCPUs (AMD EPYC)"}], "meta-GGAs": [{"method": "r²SCAN, quasi-harmonic to first order, at constant pressure, with the electrons' part, if any, at 300 K", "program": "The DFT code; the learned potential PET-OMAD; the learned potential PET-MAD; the learned potential PET-OMat", "structure_from": "r²SCAN", "calculation": "quasi-harmonic phonons", "notes": ["Learned potentials only chose its wavevectors and screened its stability."], "values": {"heat capacity": 26.3}, "minus_measured": {"heat capacity": 0.1}, "vCPU_hours": 0.48, "longest_run": "r²SCAN single point (8 atoms, 120 k-points): 35 s on 4 vCPUs (Intel Xeon)"}]}, "without_a_value": [{"methods": ["quasi-harmonic phonons (functional: PBEsol), on r²SCAN", "quasi-harmonic phonons in a learned potential (potential: PET-MAD), on r²SCAN", "quasi-harmonic phonons in a learned potential (potential: PET-OMat), on r²SCAN"], "why": "It ran, and gave no value of this that we count. Its report says: The expansion isn't settled, since some modes change so steeply with strain that the approximation fails by 300 K, as it does near a soft mode or in a very anharmonic crystal."}]}